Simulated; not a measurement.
{"formula": "PrB6", "space_group": "Pm-3m", "property": "cell", "units": {"volume": "Å³ per atom", "a": "Å"}, "notes": ["The measured volume is a single paper's, mostly at room temperature, and other papers' can differ from it by 1 or 2%.", "A calculated cell leaves out zero-point and thermal expansion, unless its method names them.", "The starting structure is a measured one from the Crystallography Open Database, with 7 atoms in the primitive cell.", "Our PAW files hold the 4f electrons of Pr in the core, as those of a trivalent ion, so its 4f moments and levels are left out unless a method treats that shell by name.", "A method without structure_from relaxed the crystal itself. Its time sums all of its runs on this crystal, with any search of magnetic orders. A method with structure_from starts from that ground state, whose runs its time leaves out, and so does one with relaxed_again_from, which then relaxes the crystal by its own method. Runs on elements and free atoms, which many crystals share, are mostly left out too. Machines differ, so like runs' times can differ severalfold. K-points are counted before symmetry."], "measured": [{"quantity": "volume", "value": 10.0, "conditions": "at an unlisted temperature", "source": "Wyckoff, The Structure of Crystals, supplement to the second edition, 1935; COD 5910067", "remark": "Cells that old were often given in kX units, and so may be 0.2% too short."}, {"quantity": "a", "value": 4.121, "conditions": "at an unlisted temperature", "source": "Wyckoff, The Structure of Crystals, supplement to the second edition, 1935; COD 5910067"}], "calculated": {"the local density approximation": [{"method": "LDA", "program": "our DFT code", "values": {"volume": 9.77, "a": 4.089}, "minus_measured": {"volume": -0.23, "a": -0.032}, "volume_above_measured_percent": -2.3, "vCPU_hours": 0.017, "longest_run": "Our DFT code, LDA relaxation (7 atoms, 9×9×9 k-mesh, 6 steps): 5 s on 4 vCPUs (AMD EPYC)"}], "GGAs": [{"method": "AM05", "program": "VASP 6.6.1", "values": {"volume": 9.98, "a": 4.119}, "minus_measured": {"volume": -0.02, "a": -0.002}, "volume_above_measured_percent": -0.2}, {"method": "BLYP", "program": "our DFT code", "values": {"volume": 10.41, "a": 4.176}, "minus_measured": {"volume": 0.41, "a": 0.055}, "volume_above_measured_percent": 4.1, "vCPU_hours": 0.018, "longest_run": "Our DFT code, BLYP relaxation (7 atoms, 9×9×9 k-mesh, 5 steps): 6 s on 4 vCPUs (AMD EPYC)"}, {"method": "PBE", "program": "VASP 6.6.1", "values": {"volume": 10.17, "a": 4.144}, "minus_measured": {"volume": 0.17, "a": 0.023}, "volume_above_measured_percent": 1.7}, {"method": "PBE", "program": "our DFT code", "values": {"volume": 10.18, "a": 4.146}, "minus_measured": {"volume": 0.18, "a": 0.025}, "volume_above_measured_percent": 1.9, "vCPU_hours": 0.017, "longest_run": "Our DFT code, PBE relaxation (7 atoms, 9×9×9 k-mesh, 5 steps): 6 s on 4 vCPUs (AMD EPYC)"}, {"method": "PBEsol", "program": "our DFT code", "values": {"volume": 10.01, "a": 4.122}, "minus_measured": {"volume": 0.01, "a": 0.001}, "volume_above_measured_percent": 0.1, "vCPU_hours": 0.016, "longest_run": "Our DFT code, PBEsol relaxation (7 atoms, 9×9×9 k-mesh, 4 steps): 4 s on 4 vCPUs (AMD EPYC)"}, {"method": "PBEsol", "program": "VASP 6.6.1", "values": {"volume": 9.99, "a": 4.12}, "minus_measured": {"volume": -0.01, "a": -0.001}, "volume_above_measured_percent": -0.1}, {"method": "revPBE", "program": "our DFT code", "values": {"volume": 10.33, "a": 4.167}, "minus_measured": {"volume": 0.33, "a": 0.046}, "volume_above_measured_percent": 3.4, "vCPU_hours": 0.019, "longest_run": "Our DFT code, revPBE relaxation (7 atoms, 9×9×9 k-mesh, 6 steps): 6 s on 4 vCPUs (AMD EPYC)"}, {"method": "RPBE", "program": "our DFT code", "values": {"volume": 10.38, "a": 4.173}, "minus_measured": {"volume": 0.38, "a": 0.052}, "volume_above_measured_percent": 3.8, "vCPU_hours": 0.019, "longest_run": "Our DFT code, RPBE relaxation (7 atoms, 9×9×9 k-mesh, 6 steps): 6 s on 4 vCPUs (AMD EPYC)"}], "GGAs with dispersion forces": [{"method": "BEEF-vdW", "program": "VASP 6.6.1", "values": {"volume": 10.17, "a": 4.145}, "minus_measured": {"volume": 0.17, "a": 0.024}, "volume_above_measured_percent": 1.7}, {"method": "optB86b-vdW", "program": "VASP 6.6.1", "values": {"volume": 10.13, "a": 4.139}, "minus_measured": {"volume": 0.13, "a": 0.018}, "volume_above_measured_percent": 1.3}, {"method": "optB88-vdW", "program": "VASP 6.6.1", "values": {"volume": 10.16, "a": 4.144}, "minus_measured": {"volume": 0.16, "a": 0.023}, "volume_above_measured_percent": 1.7}, {"method": "PBE+D3", "program": "our DFT code", "values": {"volume": 9.96, "a": 4.116}, "minus_measured": {"volume": -0.04, "a": -0.005}, "volume_above_measured_percent": -0.4, "vCPU_hours": 0.018, "longest_run": "Our DFT code, PBE+D3 relaxation (7 atoms, 9×9×9 k-mesh, 4 steps): 5 s on 4 vCPUs (AMD EPYC)"}, {"method": "rev-vdW-DF2", "program": "VASP 6.6.1", "values": {"volume": 10.09, "a": 4.134}, "minus_measured": {"volume": 0.09, "a": 0.013}, "volume_above_measured_percent": 1.0}, {"method": "revPBE+D3", "program": "our DFT code", "values": {"volume": 9.91, "a": 4.108}, "minus_measured": {"volume": -0.09, "a": -0.013}, "volume_above_measured_percent": -0.9, "vCPU_hours": 0.02, "longest_run": "Our DFT code, revPBE+D3 relaxation (7 atoms, 9×9×9 k-mesh, 4 steps): 5 s on 4 vCPUs (AMD EPYC)"}, {"method": "rVV10", "program": "VASP 6.6.1", "values": {"volume": 10.22, "a": 4.152}, "minus_measured": {"volume": 0.22, "a": 0.031}, "volume_above_measured_percent": 2.3}, {"method": "vdW-DF-cx", "program": "VASP 6.6.1", "values": {"volume": 10.11, "a": 4.137}, "minus_measured": {"volume": 0.11, "a": 0.016}, "volume_above_measured_percent": 1.2}, {"method": "vdW-DF2", "program": "VASP 6.6.1", "values": {"volume": 10.43, "a": 4.18}, "minus_measured": {"volume": 0.43, "a": 0.059}, "volume_above_measured_percent": 4.4}, {"method": "vdW-DF3-opt2", "program": "VASP 6.6.1", "values": {"volume": 10.06, "a": 4.129}, "minus_measured": {"volume": 0.06, "a": 0.008}, "volume_above_measured_percent": 0.6}], "meta-GGAs": [{"method": "LAK", "program": "VASP 6.6.1", "values": {"volume": 10.26, "a": 4.156}, "minus_measured": {"volume": 0.26, "a": 0.035}, "volume_above_measured_percent": 2.6}, {"method": "MS2", "program": "VASP 6.6.1", "values": {"volume": 10.0, "a": 4.121}, "minus_measured": {"volume": 0.0, "a": 0.0}, "volume_above_measured_percent": 0.0}, {"method": "revTPSS", "program": "VASP 6.6.1", "values": {"volume": 10.02, "a": 4.124}, "minus_measured": {"volume": 0.02, "a": 0.003}, "volume_above_measured_percent": 0.2}, {"method": "r²SCAN", "program": "our DFT code", "values": {"volume": 10.14, "a": 4.141}, "minus_measured": {"volume": 0.14, "a": 0.02}, "volume_above_measured_percent": 1.5, "vCPU_hours": 0.036, "longest_run": "Our DFT code, r²SCAN relaxation (7 atoms, 9×9×9 k-mesh, 6 steps): 8 s on 4 vCPUs (AMD EPYC)"}, {"method": "r²SCAN", "program": "VASP 6.6.1", "values": {"volume": 10.14, "a": 4.14}, "minus_measured": {"volume": 0.14, "a": 0.019}, "volume_above_measured_percent": 1.4}, {"method": "r²SCAN+D3", "program": "our DFT code", "values": {"volume": 10.04, "a": 4.127}, "minus_measured": {"volume": 0.04, "a": 0.006}, "volume_above_measured_percent": 0.4, "vCPU_hours": 0.032, "longest_run": "Our DFT code, r²SCAN+D3 relaxation (7 atoms, 9×9×9 k-mesh, 6 steps): 6 s on 4 vCPUs (AMD EPYC)"}, {"method": "r²SCAN+D4", "program": "our DFT code", "values": {"volume": 10.06, "a": 4.13}, "minus_measured": {"volume": 0.06, "a": 0.009}, "volume_above_measured_percent": 0.6, "vCPU_hours": 0.034, "longest_run": "Our DFT code, r²SCAN+D4 single point with band energies (7 atoms, 686 k-points, bands at 118 k-points): 7 s on 4 vCPUs (Intel Xeon)"}, {"method": "r²SCAN+rVV10", "program": "our DFT code", "values": {"volume": 10.1, "a": 4.135}, "minus_measured": {"volume": 0.1, "a": 0.014}, "volume_above_measured_percent": 1.1, "vCPU_hours": 0.033, "longest_run": "Our DFT code, r²SCAN+rVV10 relaxation (7 atoms, 9×9×9 k-mesh, 5 steps): 7 s on 4 vCPUs (AMD EPYC)"}, {"method": "r²SCAN-L", "program": "VASP 6.6.1", "values": {"volume": 10.13, "a": 4.139}, "minus_measured": {"volume": 0.13, "a": 0.018}, "volume_above_measured_percent": 1.4}, {"method": "SCAN", "program": "VASP 6.6.1", "values": {"volume": 10.06, "a": 4.13}, "minus_measured": {"volume": 0.06, "a": 0.009}, "volume_above_measured_percent": 0.7}], "hybrid functionals": [{"method": "B3LYP", "program": "our DFT code", "values": {"volume": 10.23, "a": 4.153}, "minus_measured": {"volume": 0.23, "a": 0.032}, "volume_above_measured_percent": 2.4, "vCPU_hours": 0.31, "longest_run": "Our DFT code, B3LYP relaxation (7 atoms, 256 k-points, 4 steps): 60 s on 16 vCPUs (Intel Xeon)"}, {"method": "HSE06", "program": "our DFT code", "values": {"volume": 10.07, "a": 4.131}, "minus_measured": {"volume": 0.07, "a": 0.01}, "volume_above_measured_percent": 0.7, "vCPU_hours": 0.35, "longest_run": "Our DFT code, HSE06 relaxation (7 atoms, 256 k-points, 4 steps): 71 s on 16 vCPUs (AMD EPYC)"}, {"method": "HSE06+D3", "program": "our DFT code", "values": {"volume": 9.81, "a": 4.095}, "minus_measured": {"volume": -0.19, "a": -0.026}, "volume_above_measured_percent": -1.9, "vCPU_hours": 0.32, "longest_run": "Our DFT code, HSE06+D3 relaxation (7 atoms, 256 k-points, 5 steps): 63 s on 16 vCPUs (Intel Xeon)"}, {"method": "HSEsol", "program": "our DFT code", "values": {"volume": 9.95, "a": 4.114}, "minus_measured": {"volume": -0.05, "a": -0.007}, "volume_above_measured_percent": -0.5, "vCPU_hours": 0.29, "longest_run": "Our DFT code, HSEsol relaxation (7 atoms, 256 k-points, 5 steps): 56 s on 16 vCPUs (AMD EPYC)"}, {"method": "PBE0", "program": "our DFT code", "values": {"volume": 10.06, "a": 4.13}, "minus_measured": {"volume": 0.06, "a": 0.009}, "volume_above_measured_percent": 0.6, "vCPU_hours": 0.29, "longest_run": "Our DFT code, PBE0 relaxation (7 atoms, 256 k-points, 4 steps): 55 s on 16 vCPUs (Intel Xeon)"}, {"method": "r²SCAN0", "program": "our DFT code", "values": {"volume": 10.06, "a": 4.129}, "minus_measured": {"volume": 0.06, "a": 0.008}, "volume_above_measured_percent": 0.6, "vCPU_hours": 0.33, "longest_run": "Our DFT code, r²SCAN0 relaxation (7 atoms, 256 k-points, 4 steps): 65 s on 16 vCPUs (Intel Xeon)"}, {"method": "r²SCANh", "program": "our DFT code", "values": {"volume": 10.11, "a": 4.137}, "minus_measured": {"volume": 0.11, "a": 0.016}, "volume_above_measured_percent": 1.1, "vCPU_hours": 0.3, "longest_run": "Our DFT code, r²SCANh relaxation (7 atoms, 256 k-points, 4 steps): 60 s on 16 vCPUs (Intel Xeon)"}]}, "without_a_value": [{"methods": ["HSE06 in VASP"], "why": "Our set-up doesn't run it."}, {"methods": ["r²SCAN in ABINIT"], "why": "Our set-up doesn't run it."}, {"methods": ["OFR2 in VASP"], "why": "Our set-up doesn't run it."}]}